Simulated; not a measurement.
{"formula": "RuSb2", "space_group": "Pnnm", "property": "formation and cohesive energy", "units": {"formation energy": "eV per atom", "cohesive energy": "eV per atom"}, "notes": ["A measured enthalpy of formation is usually for about 298 K, and from the elements in their standard states. It includes zero-point motion and the heat that the compound and its elements take up from 0 K, which a calculated formation energy leaves out.", "The measured volume is a single paper's, mostly at room temperature, and other papers' can differ from it by 1 or 2%.", "The starting structure is a measured one from the Crystallography Open Database, with 6 atoms in the primitive cell.", "A method without structure_from relaxed the crystal itself. Its time sums all of its runs on this crystal, with any search of magnetic orders. A method with structure_from starts from that ground state, whose runs its time leaves out, and so does one with relaxed_again_from, which then relaxes the crystal by its own method. Runs on elements and free atoms, which many crystals share, are mostly left out too. Machines differ, so like runs' times can differ severalfold. K-points are counted before symmetry."], "measured": [{"quantity": "enthalpy of formation", "value": -0.174, "conditions": "give or take 0.016, by direct synthesis calorimetry, taken here to be of the form with space group Pnnm", "source": "Meschel and Nash, Russian Journal of Physical Chemistry A, 2020"}, {"quantity": "cohesive energy", "value": 4.21, "conditions": "as an enthalpy, which we made from the first enthalpy of formation above and the elements' measured enthalpies of atomisation at 298 K", "source": "for the elements, Li, A Compendium of Geochemistry, 2000, Table I-2, mostly from the NBS tables of 1982", "remark": "Vibrations, and the free atoms' spin–orbit coupling, usually put such a value below the cohesive energy that is calculated without them, most of all with light or with heavy elements."}], "calculated": {"the local density approximation": [{"method": "LDA", "program": "our DFT code", "notes": ["Its PAW files were made for PBE, and in tests two programs' LDA formation energies typically differed by 0.01 eV per atom, and by 0.02 in oxides."], "values": {"formation energy": -0.257}, "minus_measured": {"formation energy": -0.083}, "volume_above_measured_percent": -2.0, "vCPU_hours": 0.2, "longest_run": "Our DFT code, LDA single point with band energies (6 atoms, 360 k-points, bands at 294 k-points): 25 s on 4 vCPUs (Intel Xeon)"}], "GGAs": [{"method": "AM05", "program": "VASP 6.6.1", "values": {"formation energy": -0.249}, "minus_measured": {"formation energy": -0.075}, "volume_above_measured_percent": -0.6}, {"method": "BLYP", "program": "our DFT code", "values": {"formation energy": -0.093}, "minus_measured": {"formation energy": 0.081}, "volume_above_measured_percent": 10.9, "vCPU_hours": 0.13, "longest_run": "Our DFT code, BLYP relaxation (6 atoms, 160 k-points, 7 steps): 33 s on 4 vCPUs (Intel Xeon)"}, {"method": "PBE", "program": "VASP 6.6.1", "values": {"formation energy": -0.215}, "minus_measured": {"formation energy": -0.041}, "volume_above_measured_percent": 3.9}, {"method": "PBE", "program": "our DFT code", "values": {"formation energy": -0.222}, "minus_measured": {"formation energy": -0.048}, "volume_above_measured_percent": 3.8, "vCPU_hours": 0.17, "longest_run": "Our DFT code, PBE relaxation (6 atoms, 160 k-points, 7 steps): 19 s on 4 vCPUs (AMD EPYC)"}, {"method": "PBEsol", "program": "our DFT code", "values": {"formation energy": -0.257}, "minus_measured": {"formation energy": -0.083}, "volume_above_measured_percent": -0.2, "vCPU_hours": 0.24, "longest_run": "Our DFT code, PBEsol single point with band energies (6 atoms, 360 k-points, bands at 970 k-points): 26 s on 16 vCPUs (Intel Xeon)"}, {"method": "PBEsol", "program": "VASP 6.6.1", "values": {"formation energy": -0.253}, "minus_measured": {"formation energy": -0.079}, "volume_above_measured_percent": -0.1}, {"method": "revPBE", "program": "our DFT code", "values": {"formation energy": -0.211}, "minus_measured": {"formation energy": -0.037}, "volume_above_measured_percent": 5.2, "vCPU_hours": 0.13, "longest_run": "Our DFT code, revPBE relaxation (6 atoms, 160 k-points, 7 steps): 19 s on 4 vCPUs (AMD EPYC)"}, {"method": "RPBE", "program": "our DFT code", "values": {"formation energy": -0.208}, "minus_measured": {"formation energy": -0.034}, "volume_above_measured_percent": 5.8, "vCPU_hours": 0.2, "longest_run": "Our DFT code, RPBE single point with band energies (6 atoms, 168 k-points, bands at 896 k-points): 25 s on 16 vCPUs (Intel Xeon)"}], "GGAs with dispersion forces": [{"method": "BEEF-vdW", "program": "VASP 6.6.1", "values": {"formation energy": -0.182}, "minus_measured": {"formation energy": -0.008}, "volume_above_measured_percent": 5.7}, {"method": "optB86b-vdW", "program": "VASP 6.6.1", "values": {"formation energy": -0.212}, "minus_measured": {"formation energy": -0.038}, "volume_above_measured_percent": 2.2}, {"method": "optB88-vdW", "program": "VASP 6.6.1", "values": {"formation energy": -0.188}, "minus_measured": {"formation energy": -0.014}, "volume_above_measured_percent": 4.6}, {"method": "PBE+D3", "program": "our DFT code", "values": {"formation energy": -0.273}, "minus_measured": {"formation energy": -0.099}, "volume_above_measured_percent": 0.2, "vCPU_hours": 0.13, "longest_run": "Our DFT code, PBE+D3 relaxation (6 atoms, 160 k-points, 6 steps): 16 s on 4 vCPUs (AMD EPYC)"}, {"method": "rev-vdW-DF2", "program": "VASP 6.6.1", "values": {"formation energy": -0.204}, "minus_measured": {"formation energy": -0.03}, "volume_above_measured_percent": 2.6}, {"method": "revPBE+D3", "program": "our DFT code", "values": {"formation energy": -0.302}, "minus_measured": {"formation energy": -0.128}, "volume_above_measured_percent": -1.5, "vCPU_hours": 0.16, "longest_run": "Our DFT code, revPBE+D3 relaxation (6 atoms, 160 k-points, 9 steps): 28 s on 4 vCPUs (AMD EPYC)"}, {"method": "rVV10", "program": "VASP 6.6.1", "values": {"formation energy": -0.151}, "minus_measured": {"formation energy": 0.023}, "volume_above_measured_percent": 7.5}, {"method": "vdW-DF-cx", "program": "VASP 6.6.1", "values": {"formation energy": -0.228}, "minus_measured": {"formation energy": -0.054}, "volume_above_measured_percent": 0.7}, {"method": "vdW-DF2", "program": "VASP 6.6.1", "values": {"formation energy": -0.053}, "minus_measured": {"formation energy": 0.121}, "volume_above_measured_percent": 15.7}, {"method": "vdW-DF3-opt2", "program": "VASP 6.6.1", "values": {"formation energy": -0.206}, "minus_measured": {"formation energy": -0.032}, "volume_above_measured_percent": 2.3}], "meta-GGAs": [{"method": "LAK", "program": "VASP 6.6.1", "values": {"formation energy": -0.248}, "minus_measured": {"formation energy": -0.074}, "volume_above_measured_percent": 7.8}, {"method": "OFR2", "program": "VASP 6.6.1", "notes": ["In our tests this functional took one or more elements, which it isn't run on, to energies that seem too low by over 0.1 eV per atom. A compound could do the same."], "values": {"formation energy": -0.267}, "minus_measured": {"formation energy": -0.093}, "volume_above_measured_percent": 0.5}, {"method": "revTPSS", "program": "VASP 6.6.1", "notes": ["In our tests this functional took one or more elements, which it isn't run on, to energies that seem too low by over 0.1 eV per atom. A compound could do the same."], "values": {"formation energy": -0.27}, "minus_measured": {"formation energy": -0.096}, "volume_above_measured_percent": -0.2}, {"method": "r²SCAN", "program": "our DFT code", "values": {"formation energy": -0.286, "cohesive energy": 4.08}, "minus_measured": {"formation energy": -0.112, "cohesive energy": -0.13}, "volume_above_measured_percent": 2.2, "vCPU_hours": 0.089, "longest_run": "Our DFT code, r²SCAN relaxation (6 atoms, 160 k-points, 6 steps): 28 s on 4 vCPUs (AMD EPYC)"}, {"method": "r²SCAN", "program": "VASP 6.6.1", "values": {"formation energy": -0.28, "cohesive energy": 4.06}, "minus_measured": {"formation energy": -0.106, "cohesive energy": -0.15}, "volume_above_measured_percent": 2.4}, {"method": "r²SCAN", "program": "ABINIT 10.8.3", "values": {"formation energy": -0.287}, "minus_measured": {"formation energy": -0.113}, "volume_above_measured_percent": 2.4}, {"method": "r²SCAN+D3", "program": "our DFT code", "values": {"formation energy": -0.31}, "minus_measured": {"formation energy": -0.136}, "volume_above_measured_percent": 0.5, "vCPU_hours": 0.097, "longest_run": "Our DFT code, r²SCAN+D3 relaxation (6 atoms, 160 k-points, 6 steps): 27 s on 4 vCPUs (AMD EPYC)"}, {"method": "r²SCAN+D4", "program": "our DFT code", "values": {"formation energy": -0.305}, "minus_measured": {"formation energy": -0.131}, "volume_above_measured_percent": 1.1, "vCPU_hours": 0.12, "longest_run": "Our DFT code, r²SCAN+D4 relaxation (6 atoms, 160 k-points, 6 steps): 55 s on 4 vCPUs (Intel Xeon)"}, {"method": "r²SCAN+rVV10", "program": "our DFT code", "values": {"formation energy": -0.296, "cohesive energy": 4.39}, "minus_measured": {"formation energy": -0.122, "cohesive energy": 0.18}, "volume_above_measured_percent": 1.1, "vCPU_hours": 0.13, "longest_run": "Our DFT code, r²SCAN+rVV10 relaxation (6 atoms, 160 k-points, 6 steps): 42 s on 4 vCPUs (AMD EPYC)"}, {"method": "r²SCAN-L", "program": "VASP 6.6.1", "notes": ["In our tests this functional took one or more elements, which it isn't run on, to energies that seem too low by over 0.1 eV per atom. A compound could do the same."], "values": {"formation energy": -0.228}, "minus_measured": {"formation energy": -0.054}, "volume_above_measured_percent": 3.9}, {"method": "SCAN", "program": "VASP 6.6.1", "values": {"formation energy": -0.302}, "minus_measured": {"formation energy": -0.128}, "volume_above_measured_percent": 0.6}, {"method": "r²SCAN+rVV10, corrected for spin–orbit coupling", "program": "our DFT code", "structure_from": "r²SCAN+rVV10", "spin_orbit_shift_from": {"formation energy": "r²SCAN+rVV10+SOC in our DFT code"}, "values": {"formation energy": -0.294}, "minus_measured": {"formation energy": -0.12}, "vCPU_hours": 0.049, "longest_run": "Our DFT code, r²SCAN+rVV10+SOC single point with band energies (6 atoms, 108 k-points, bands at 15 k-points): 11 s on 16 vCPUs (AMD EPYC)"}, {"method": "r²SCAN, corrected for spin–orbit coupling", "program": "our DFT code", "structure_from": "r²SCAN", "spin_orbit_shift_from": {"formation energy": "r²SCAN+SOC in our DFT code"}, "values": {"formation energy": -0.283}, "minus_measured": {"formation energy": -0.109}, "vCPU_hours": 0.061, "longest_run": "Our DFT code, r²SCAN+SOC single point with band energies (6 atoms, 90 k-points, bands at 15 k-points): 55 s on 4 vCPUs (Intel Xeon)"}], "hybrid functionals": [{"method": "HSE06", "program": "our DFT code", "values": {"formation energy": -0.437}, "minus_measured": {"formation energy": -0.263}, "volume_above_measured_percent": -0.1, "vCPU_hours": 2.5, "longest_run": "Our DFT code, HSE06 relaxation (6 atoms, 72 k-points, 6 steps): 2.8 min on 16 vCPUs (AMD EPYC)"}, {"method": "HSE06", "program": "VASP 6.6.1", "values": {"formation energy": -0.425}, "minus_measured": {"formation energy": -0.251}, "volume_above_measured_percent": -0.1}, {"method": "HSE06+D3", "program": "our DFT code", "values": {"formation energy": -0.505}, "minus_measured": {"formation energy": -0.331}, "volume_above_measured_percent": -4.3, "vCPU_hours": 4.1, "longest_run": "Our DFT code, HSE06 single point with band energies (6 atoms, 162 k-points, bands at 8 k-points): 4.0 min on 16 vCPUs (Intel Xeon)"}, {"method": "HSEsol", "program": "our DFT code", "values": {"formation energy": -0.453}, "minus_measured": {"formation energy": -0.279}, "volume_above_measured_percent": -2.3, "vCPU_hours": 3.4, "longest_run": "Our DFT code, HSEsol relaxation (6 atoms, 72 k-points, 7 steps): 2.9 min on 16 vCPUs (Intel Xeon)"}, {"method": "PBE0", "program": "our DFT code", "values": {"formation energy": -0.473}, "minus_measured": {"formation energy": -0.299}, "volume_above_measured_percent": -0.2, "vCPU_hours": 1.5, "longest_run": "Our DFT code, PBE0 relaxation (6 atoms, 72 k-points, 6 steps): 92 s on 16 vCPUs (AMD EPYC)"}, {"method": "r²SCAN0", "program": "our DFT code", "values": {"formation energy": -0.512}, "minus_measured": {"formation energy": -0.338}, "volume_above_measured_percent": -0.8, "vCPU_hours": 1.9, "longest_run": "Our DFT code, r²SCAN0 relaxation (6 atoms, 72 k-points, 6 steps): 2.0 min on 16 vCPUs (AMD EPYC)"}, {"method": "r²SCANh", "program": "our DFT code", "values": {"formation energy": -0.371}, "minus_measured": {"formation energy": -0.197}, "volume_above_measured_percent": 0.9, "vCPU_hours": 1.7, "longest_run": "Our DFT code, r²SCANh relaxation (6 atoms, 72 k-points, 6 steps): 2.2 min on 16 vCPUs (AMD EPYC)"}, {"method": "HSE06, corrected for spin–orbit coupling", "program": "our DFT code", "structure_from": "HSE06", "spin_orbit_shift_from": {"formation energy": "r²SCAN+SOC in our DFT code"}, "values": {"formation energy": -0.433}, "minus_measured": {"formation energy": -0.259}, "vCPU_hours": 0.3, "longest_run": "Our DFT code, HSE06+SOC single point with band energies (6 atoms, 32 k-points, bands at 2 k-points): 60 s on 16 vCPUs (AMD EPYC)"}]}, "without_a_value": [{"methods": ["B3LYP in our DFT code"], "why": "It ran, and gave no value of this that we count. Its report says: Elemental Sb couldn't be calculated in B3LYP, so there is no formation energy."}]}